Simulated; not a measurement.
{"formula": "Sc5Pb3", "space_group": "P6_3/mcm", "property": "formation and cohesive energy", "units": {"formation energy": "eV per atom", "cohesive energy": "eV per atom"}, "notes": ["A measured enthalpy of formation is usually for about 298 K, and from the elements in their standard states. It includes zero-point motion and the heat that the compound and its elements take up from 0 K, which a calculated formation energy leaves out.", "The measured volume is a single paper's, mostly at room temperature, and other papers' can differ from it by 1 or 2%.", "The starting structure is a measured one from the Crystallography Open Database, with 16 atoms in the primitive cell.", "Each ground state has the lowest of a few collinear magnetic orders, which needn't be the real crystal's.", "A method without structure_from relaxed the crystal itself. Its time sums all of its runs on this crystal, with any search of magnetic orders. A method with structure_from starts from that ground state, whose runs its time leaves out, and so does one with relaxed_again_from, which then relaxes the crystal by its own method. Runs on elements and free atoms, which many crystals share, are mostly left out too. Machines differ, so like runs' times can differ severalfold. K-points are counted before symmetry."], "measured": [{"quantity": "enthalpy of formation", "value": -0.635, "conditions": "give or take 0.03, by direct synthesis calorimetry, taken here to be of the form with space group P6_3/mcm", "source": "Meschel et al., Journal of Alloys and Compounds, 2015"}, {"quantity": "cohesive energy", "value": 3.84, "conditions": "as an enthalpy, which we made from the first enthalpy of formation above and the elements' measured enthalpies of atomisation at 298 K", "source": "for the elements, McBride et al., NASA Glenn Coefficients for Calculating Thermodynamic Properties of Individual Species, 2002; Cox et al., CODATA Key Values for Thermodynamics, 1989", "remark": "Vibrations, and the free atoms' spin–orbit coupling, usually put such a value below the cohesive energy that is calculated without them, most of all with light or with heavy elements."}], "calculated": {"learned potentials": [{"method": "MACE-MPA-0 (a learned potential that was trained on PBE), at its own relaxed structure and not DFT's", "program": "UPET 0.3.1; MACE 0.3.16; ASE 3.30", "values": {"formation energy": -0.465}, "minus_measured": {"formation energy": 0.17}, "vCPU_hours": 0.37, "longest_run": "The learned potentials MACE-MPA-0, PET-MAD, PET-OMat and PET-OMATPES, relaxation in each (36 atoms): 48 s on 4 vCPUs (AMD EPYC)", "time_is_shared_with": ["PET-OMATPES", "PET-OMat"]}, {"method": "PET-OMat (a learned potential that was trained on PBE), at its own relaxed structure and not DFT's", "program": "UPET 0.3.1; MACE 0.3.16; ASE 3.30", "values": {"formation energy": -0.472}, "minus_measured": {"formation energy": 0.163}, "vCPU_hours": 0.37, "longest_run": "The learned potentials MACE-MPA-0, PET-MAD, PET-OMat and PET-OMATPES, relaxation in each (36 atoms): 48 s on 4 vCPUs (AMD EPYC)", "time_is_shared_with": ["PET-OMATPES", "MACE-MPA-0"]}, {"method": "PET-OMATPES (a learned potential that was trained on r²SCAN), at its own relaxed structure and not DFT's", "program": "UPET 0.3.1; MACE 0.3.16; ASE 3.30", "values": {"formation energy": -0.598}, "minus_measured": {"formation energy": 0.037}, "vCPU_hours": 0.37, "longest_run": "The learned potentials MACE-MPA-0, PET-MAD, PET-OMat and PET-OMATPES, relaxation in each (36 atoms): 48 s on 4 vCPUs (AMD EPYC)", "time_is_shared_with": ["PET-OMat", "MACE-MPA-0"]}], "the local density approximation": [{"method": "LDA", "program": "our DFT code", "notes": ["Its PAW files were made for PBE, and in tests two programs' LDA formation energies typically differed by 0.01 eV per atom, and by 0.02 in oxides."], "values": {"formation energy": -0.576}, "minus_measured": {"formation energy": 0.059}, "volume_above_measured_percent": -4.8, "magnetic_order": "none", "vCPU_hours": 0.87, "longest_run": "Our DFT code, LDA single point (32 atoms, 108 k-points, spin-polarised, light settings): 1.8 min on 16 vCPUs (Intel Xeon)"}], "GGAs": [{"method": "AM05", "program": "VASP 6.6.1", "values": {"formation energy": -0.517}, "minus_measured": {"formation energy": 0.118}, "volume_above_measured_percent": -1.1, "magnetic_order": "none"}, {"method": "BLYP", "program": "our DFT code", "values": {"formation energy": -0.433}, "minus_measured": {"formation energy": 0.202}, "volume_above_measured_percent": 7.1, "magnetic_order": "none", "vCPU_hours": 0.65, "longest_run": "Our DFT code, BLYP single point (32 atoms, 48 k-points, spin-polarised, light settings): 52 s on 16 vCPUs (Intel Xeon)"}, {"method": "PBE", "program": "VASP 6.6.1", "values": {"formation energy": -0.47}, "minus_measured": {"formation energy": 0.165}, "volume_above_measured_percent": 2.9, "magnetic_order": "none"}, {"method": "PBE", "program": "our DFT code", "values": {"formation energy": -0.471}, "minus_measured": {"formation energy": 0.164}, "volume_above_measured_percent": 2.9, "magnetic_order": "none", "vCPU_hours": 0.63, "longest_run": "Our DFT code, PBE single point (32 atoms, 48 k-points, spin-polarised, light settings): 66 s on 16 vCPUs (AMD EPYC)"}, {"method": "PBEsol", "program": "our DFT code", "values": {"formation energy": -0.538}, "minus_measured": {"formation energy": 0.097}, "volume_above_measured_percent": -1.4, "magnetic_order": "none", "vCPU_hours": 1.1, "longest_run": "Our DFT code, PBEsol single point (32 atoms, 108 k-points, spin-polarised, light settings): 2.1 min on 16 vCPUs (AMD EPYC)"}, {"method": "PBEsol", "program": "VASP 6.6.1", "values": {"formation energy": -0.537}, "minus_measured": {"formation energy": 0.098}, "volume_above_measured_percent": -1.4, "magnetic_order": "none"}, {"method": "revPBE", "program": "our DFT code", "notes": ["Its formation energy is from hcp Sc (space group P6_3/mmc, ferromagnetic in revPBE, unlike the real metal) and fcc Pb (space group Fm-3m)."], "values": {"formation energy": -0.446}, "minus_measured": {"formation energy": 0.189}, "volume_above_measured_percent": 5.3, "magnetic_order": "none", "vCPU_hours": 0.53, "longest_run": "Our DFT code, revPBE single point (16 atoms, 96 k-points, spin-polarised, light settings): 40 s on 4 vCPUs (AMD EPYC)"}, {"method": "RPBE", "program": "our DFT code", "notes": ["Its formation energy is from hcp Sc (space group P6_3/mmc, ferromagnetic in RPBE, unlike the real metal) and fcc Pb (space group Fm-3m)."], "values": {"formation energy": -0.437}, "minus_measured": {"formation energy": 0.198}, "volume_above_measured_percent": 6.2, "magnetic_order": "none", "vCPU_hours": 0.54, "longest_run": "Our DFT code, RPBE single point (16 atoms, 288 k-points): 43 s on 4 vCPUs (Intel Xeon)"}], "GGAs with dispersion forces": [{"method": "BEEF-vdW", "program": "VASP 6.6.1", "notes": ["Its formation energy is from hcp Sc (space group P6_3/mmc, ferromagnetic in BEEF-vdW, unlike the real metal) and fcc Pb (space group Fm-3m)."], "values": {"formation energy": -0.393}, "minus_measured": {"formation energy": 0.242}, "volume_above_measured_percent": 3.9, "magnetic_order": "none"}, {"method": "optB86b-vdW", "program": "VASP 6.6.1", "values": {"formation energy": -0.512}, "minus_measured": {"formation energy": 0.123}, "volume_above_measured_percent": -0.1, "magnetic_order": "none"}, {"method": "optB88-vdW", "program": "VASP 6.6.1", "values": {"formation energy": -0.497}, "minus_measured": {"formation energy": 0.138}, "volume_above_measured_percent": 1.2, "magnetic_order": "none"}, {"method": "PBE+D3", "program": "our DFT code", "values": {"formation energy": -0.514}, "minus_measured": {"formation energy": 0.121}, "volume_above_measured_percent": -1.5, "magnetic_order": "none", "vCPU_hours": 0.64, "longest_run": "Our DFT code, PBE+D3 single point (32 atoms, 108 k-points, spin-polarised, light settings): 38 s on 16 vCPUs (AMD EPYC)"}, {"method": "rev-vdW-DF2", "program": "VASP 6.6.1", "values": {"formation energy": -0.503}, "minus_measured": {"formation energy": 0.132}, "volume_above_measured_percent": 0.3, "magnetic_order": "none"}, {"method": "revPBE+D3", "program": "our DFT code", "values": {"formation energy": -0.528}, "minus_measured": {"formation energy": 0.107}, "volume_above_measured_percent": -2.9, "magnetic_order": "none", "vCPU_hours": 0.88, "longest_run": "Our DFT code, revPBE+D3 single point (32 atoms, 75 k-points, spin-polarised, light settings): 87 s on 16 vCPUs (AMD EPYC)"}, {"method": "rVV10", "program": "VASP 6.6.1", "values": {"formation energy": -0.404}, "minus_measured": {"formation energy": 0.231}, "volume_above_measured_percent": 3.7, "magnetic_order": "none"}, {"method": "vdW-DF-cx", "program": "VASP 6.6.1", "values": {"formation energy": -0.534}, "minus_measured": {"formation energy": 0.101}, "volume_above_measured_percent": -1.1, "magnetic_order": "none"}, {"method": "vdW-DF2", "program": "VASP 6.6.1", "values": {"formation energy": -0.329}, "minus_measured": {"formation energy": 0.306}, "volume_above_measured_percent": 8.9, "magnetic_order": "none"}, {"method": "vdW-DF3-opt2", "program": "VASP 6.6.1", "values": {"formation energy": -0.507}, "minus_measured": {"formation energy": 0.128}, "volume_above_measured_percent": -0.2, "magnetic_order": "none"}, {"method": "BEEF-vdW, with its ensemble's spread", "program": "VASP 6.6.1", "relaxed_again_from": "r²SCAN", "uncertainty_of_the_calculation": {"formation energy": 0.18}, "values": {"formation energy": -0.393}, "minus_measured": {"formation energy": 0.242}}], "meta-GGAs": [{"method": "LAK", "program": "VASP 6.6.1", "notes": ["Its formation energy is from hcp Sc (space group P6_3/mmc, ferromagnetic in LAK, unlike the real metal) and fcc Pb (space group Fm-3m)."], "values": {"formation energy": -0.429}, "minus_measured": {"formation energy": 0.206}, "volume_above_measured_percent": 5.4, "magnetic_order": "none"}, {"method": "MS2", "program": "VASP 6.6.1", "notes": ["Its formation energy is from hcp Sc (space group P6_3/mmc, ferromagnetic in MS2, unlike the real metal) and fcc Pb (space group Fm-3m)."], "values": {"formation energy": -0.553}, "minus_measured": {"formation energy": 0.082}, "volume_above_measured_percent": 0.1, "magnetic_order": "none"}, {"method": "revTPSS", "program": "VASP 6.6.1", "notes": ["In our tests this functional took one or more elements, which it isn't run on, to energies that seem too low by over 0.1 eV per atom. A compound could do the same."], "values": {"formation energy": -0.528}, "minus_measured": {"formation energy": 0.107}, "volume_above_measured_percent": -0.1, "magnetic_order": "none"}, {"method": "r²SCAN", "program": "our DFT code", "notes": ["Its formation energy is from hcp Sc (space group P6_3/mmc, ferromagnetic in r²SCAN, unlike the real metal; the moments lower it by about 40 meV per atom) and fcc Pb (space group Fm-3m)."], "values": {"formation energy": -0.596, "cohesive energy": 4.17}, "minus_measured": {"formation energy": 0.039, "cohesive energy": 0.33}, "volume_above_measured_percent": 1.5, "magnetic_order": "ferromagnetic, undecided", "vCPU_hours": 1.5, "H100_GPU_hours": 0.0011, "longest_run": "Our DFT code, r²SCAN single point (16 atoms, 96 k-points, spin-polarised, light settings): 2.0 min on 4 vCPUs (Intel Xeon 6975P-C)"}, {"method": "r²SCAN", "program": "VASP 6.6.1", "notes": ["Its formation energy is from hcp Sc (space group P6_3/mmc, ferromagnetic in r²SCAN, unlike the real metal; the moments lower it by about 40 meV per atom) and fcc Pb (space group Fm-3m)."], "values": {"formation energy": -0.594, "cohesive energy": 4.16}, "minus_measured": {"formation energy": 0.041, "cohesive energy": 0.32}, "volume_above_measured_percent": 1.5, "magnetic_order": "ferromagnetic, undecided"}, {"method": "r²SCAN+D3", "program": "our DFT code", "notes": ["Its formation energy is from hcp Sc (space group P6_3/mmc, ferromagnetic in r²SCAN+D3, unlike the real metal; the moments lower it by about 40 meV per atom) and fcc Pb (space group Fm-3m)."], "values": {"formation energy": -0.618}, "minus_measured": {"formation energy": 0.017}, "volume_above_measured_percent": -0.5, "magnetic_order": "ferromagnetic, undecided", "vCPU_hours": 1.5, "longest_run": "Our DFT code, r²SCAN+D3 single point with band energies (16 atoms, 288 k-points, bands at 78 k-points, spin-polarised): 87 s on 16 vCPUs (Intel Xeon)"}, {"method": "r²SCAN+D4", "program": "our DFT code", "notes": ["Its formation energy is from hcp Sc (space group P6_3/mmc, ferromagnetic in r²SCAN+D4, unlike the real metal; the moments lower it by about 40 meV per atom) and fcc Pb (space group Fm-3m)."], "values": {"formation energy": -0.606}, "minus_measured": {"formation energy": 0.029}, "volume_above_measured_percent": 0.5, "magnetic_order": "ferromagnetic, undecided", "vCPU_hours": 2.2, "longest_run": "Our DFT code, r²SCAN+D4 single point (32 atoms, 108 k-points, spin-polarised, light settings): 3.0 min on 16 vCPUs (AMD EPYC)"}, {"method": "r²SCAN+rVV10", "program": "our DFT code", "notes": ["Its formation energy is from hcp Sc (space group P6_3/mmc, ferromagnetic in r²SCAN+rVV10, unlike the real metal; the moments lower it by about 40 meV per atom) and fcc Pb (space group Fm-3m)."], "values": {"formation energy": -0.612, "cohesive energy": 4.41}, "minus_measured": {"formation energy": 0.023, "cohesive energy": 0.57}, "volume_above_measured_percent": 0.3, "magnetic_order": "none, undecided", "vCPU_hours": 4.7, "longest_run": "Our DFT code, r²SCAN+rVV10 single point (32 atoms, 108 k-points, spin-polarised, light settings): 12 min on 16 vCPUs (Intel Xeon)"}, {"method": "SCAN", "program": "VASP 6.6.1", "notes": ["Its formation energy is from hcp Sc (space group P6_3/mmc, ferromagnetic in SCAN, unlike the real metal) and fcc Pb (space group Fm-3m)."], "values": {"formation energy": -0.695}, "minus_measured": {"formation energy": -0.06}, "volume_above_measured_percent": 0.1, "magnetic_order": "none"}, {"method": "r²SCAN+rVV10, corrected for spin–orbit coupling", "program": "our DFT code", "structure_from": "r²SCAN+rVV10", "spin_orbit_shift_from": {"formation energy": "r²SCAN+rVV10+SOC in our DFT code", "cohesive energy": "r²SCAN+rVV10+SOC in our DFT code"}, "notes": ["Its formation energy is from hcp Sc (space group P6_3/mmc, ferromagnetic in r²SCAN+rVV10, unlike the real metal; the moments lower it by about 40 meV per atom) and fcc Pb (space group Fm-3m)."], "values": {"formation energy": -0.63}, "minus_measured": {"formation energy": 0.005}, "vCPU_hours": 0.12, "longest_run": "Our DFT code, r²SCAN+rVV10+SOC single point with density of states (16 atoms, 80 k-points, 640-point k-mesh for the density of states): 26 s on 16 vCPUs (AMD EPYC)"}, {"method": "r²SCAN, corrected for spin–orbit coupling", "program": "our DFT code", "structure_from": "r²SCAN", "spin_orbit_shift_from": {"formation energy": "r²SCAN+SOC in our DFT code", "cohesive energy": "r²SCAN+SOC in our DFT code"}, "notes": ["Its formation energy is from hcp Sc (space group P6_3/mmc, ferromagnetic in r²SCAN, unlike the real metal; the moments lower it by about 40 meV per atom) and fcc Pb (space group Fm-3m)."], "values": {"formation energy": -0.613}, "minus_measured": {"formation energy": 0.022}, "vCPU_hours": 1.1, "longest_run": "Our DFT code, r²SCAN+SOC single point with density of states (16 atoms, 80 k-points, 640-point k-mesh for the density of states): 4.1 min on 16 vCPUs (AMD EPYC)"}], "hybrid functionals": [{"method": "B3LYP", "program": "our DFT code", "notes": ["Its formation energy is from hcp Sc (space group P6_3/mmc, ferromagnetic in the lowest state that our search found in B3LYP, unlike the real metal) and fcc Pb (space group Fm-3m)."], "values": {"formation energy": -0.549}, "minus_measured": {"formation energy": 0.086}, "volume_above_measured_percent": 4.0, "magnetic_order": "none", "vCPU_hours": 5.7, "longest_run": "Our DFT code, B3LYP relaxation (16 atoms, 36 k-points, 4 steps): 4.8 min on 16 vCPUs (AMD EPYC)"}, {"method": "HSE06", "program": "our DFT code", "notes": ["Its formation energy is from hcp Sc (space group P6_3/mmc, ferromagnetic in the lowest state that our search found in HSE06, unlike the real metal; the moments lower it by about 60 meV per atom) and fcc Pb (space group Fm-3m)."], "values": {"formation energy": -0.573}, "minus_measured": {"formation energy": 0.062}, "volume_above_measured_percent": 1.1, "magnetic_order": "none", "vCPU_hours": 8.3, "longest_run": "Our DFT code, HSE06 single point (16 atoms, 36 k-points, spin-polarised): 9.5 min on 16 vCPUs (Intel Xeon)"}, {"method": "HSE06", "program": "VASP 6.6.1", "notes": ["Its formation energy is from hcp Sc (space group P6_3/mmc, ferromagnetic in the lowest state that our search found in HSE06, unlike the real metal; the moments lower it by about 60 meV per atom) and fcc Pb (space group Fm-3m)."], "values": {"formation energy": -0.557}, "minus_measured": {"formation energy": 0.078}, "volume_above_measured_percent": 1.1, "magnetic_order": "ferromagnetic, undecided"}, {"method": "HSE06+D3", "program": "our DFT code", "notes": ["Its formation energy is from hcp Sc (space group P6_3/mmc, ferromagnetic in the lowest state that our search found in HSE06+D3, unlike the real metal; the moments lower it by about 60 meV per atom) and fcc Pb (space group Fm-3m)."], "values": {"formation energy": -0.648}, "minus_measured": {"formation energy": -0.013}, "volume_above_measured_percent": -4.8, "magnetic_order": "none", "vCPU_hours": 9.0, "longest_run": "Our DFT code, r²SCAN+rVV10 single point (32 atoms, 108 k-points, spin-polarised, light settings): 12 min on 16 vCPUs (Intel Xeon)"}, {"method": "HSEsol", "program": "our DFT code", "notes": ["Its formation energy is from hcp Sc (space group P6_3/mmc, ferromagnetic in the lowest state that our search found in HSEsol, unlike the real metal) and fcc Pb (space group Fm-3m)."], "values": {"formation energy": -0.626}, "minus_measured": {"formation energy": 0.009}, "volume_above_measured_percent": -1.8, "magnetic_order": "none", "vCPU_hours": 4.5, "longest_run": "Our DFT code, HSEsol single point (16 atoms, 36 k-points, spin-polarised): 3.8 min on 16 vCPUs (AMD EPYC)"}, {"method": "PBE0", "program": "our DFT code", "notes": ["Its formation energy is from hcp Sc (space group P6_3/mmc, ferromagnetic in the lowest state that our search found in PBE0, unlike the real metal) and fcc Pb (space group Fm-3m)."], "values": {"formation energy": -0.578}, "minus_measured": {"formation energy": 0.057}, "volume_above_measured_percent": 0.8, "magnetic_order": "none", "vCPU_hours": 6.4, "longest_run": "Our DFT code, PBE0 relaxation (16 atoms, 36 k-points, 4 steps): 8.6 min on 16 vCPUs (Intel Xeon)"}, {"method": "r²SCAN0", "program": "our DFT code", "notes": ["Its formation energy is from hcp Sc (space group P6_3/mmc, ferromagnetic in the lowest state that our search found in r²SCAN0, unlike the real metal) and fcc Pb (space group Fm-3m)."], "values": {"formation energy": -0.663}, "minus_measured": {"formation energy": -0.028}, "volume_above_measured_percent": 0.3, "magnetic_order": "none", "vCPU_hours": 5.9, "longest_run": "Our DFT code, r²SCAN0 single point, with its SCF unconverged (16 atoms, 36 k-points, spin-polarised): 6.0 min on 16 vCPUs (Intel Xeon)"}, {"method": "r²SCANh", "program": "our DFT code", "notes": ["Its formation energy is from hcp Sc (space group P6_3/mmc, ferromagnetic in the lowest state that our search found in r²SCANh, unlike the real metal; the moments lower it by about 75 meV per atom) and fcc Pb (space group Fm-3m)."], "values": {"formation energy": -0.623}, "minus_measured": {"formation energy": 0.012}, "volume_above_measured_percent": 1.0, "magnetic_order": "none", "vCPU_hours": 3.9, "longest_run": "Our DFT code, r²SCANh single point (16 atoms, 36 k-points, spin-polarised): 4.2 min on 16 vCPUs (AMD EPYC)"}, {"method": "HSE06, corrected for spin–orbit coupling", "program": "our DFT code", "structure_from": "HSE06", "spin_orbit_shift_from": {"formation energy": "r²SCAN+SOC in our DFT code"}, "notes": ["Its formation energy is from hcp Sc (space group P6_3/mmc, ferromagnetic in the lowest state that our search found in HSE06, unlike the real metal; the moments lower it by about 60 meV per atom) and fcc Pb (space group Fm-3m)."], "values": {"formation energy": -0.591}, "minus_measured": {"formation energy": 0.044}, "vCPU_hours": 0.22, "longest_run": "Our DFT code, r²SCAN+SOC single point with density of states (16 atoms, 80 k-points, 640-point k-mesh for the density of states): 50 s on 16 vCPUs (Intel Xeon)"}], "the RPA": [{"method": "RPA", "program": "VASP 6.6.1", "structure_from": "r²SCAN", "magnetic_order_of_its_ground_state": "ferromagnetic, undecided", "uncertainty_of_the_calculation": {"formation energy": 0.04, "cohesive energy": 0.17}, "notes": ["The RPA's orbitals, r²SCAN's and not PBEsol's, were chosen here partly because they matched measured energies and volumes slightly better, in tests that may have included this crystal."], "values": {"formation energy": -0.55, "cohesive energy": 4.14}, "minus_measured": {"formation energy": 0.08, "cohesive energy": 0.3}}]}, "without_a_value": [{"methods": ["r²SCAN in ABINIT"], "why": "It gave no result. Our own script stopped ABINIT's run of band energies, because its log had been silent for 30 minutes. But ABINIT logs only the first k-point of such a run, so it was probably still working. That is listed as an error, though the stop was ours."}, {"methods": ["r²SCAN-L in VASP"], "why": "Our set-up doesn't run it."}, {"methods": ["OFR2 in VASP"], "why": "Our set-up doesn't run it."}, {"methods": ["AFQMC on cohesion, on r²SCAN in our DFT code"], "why": "Our set-up doesn't run it: As it's set up here, AFQMC walks closed shells at one k-point, so it takes only an insulator without moments, and this crystal isn't one."}, {"methods": ["diffusion Monte Carlo on cohesion, on r²SCAN in our DFT code"], "why": "Our set-up doesn't run it: As it's set up here, diffusion Monte Carlo takes only an insulator without moments, and this crystal isn't one."}]}